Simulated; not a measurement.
{"formula": "CaS", "space_group": "Fm-3m", "property": "formation and cohesive energy", "units": {"formation energy": "eV per atom", "cohesive energy": "eV per atom"}, "notes": ["A measured enthalpy of formation is usually for about 298 K, and from the elements in their standard states. It includes zero-point motion and the heat that the compound and its elements take up from 0 K, which a calculated formation energy leaves out.", "The measured volume is a single paper's, mostly at room temperature, and other papers' can differ from it by 1 or 2%.", "The starting structure is a measured one from the Crystallography Open Database, with 2 atoms in the primitive cell.", "A method without structure_from relaxed the crystal itself. Its time sums all of its runs on this crystal, with any search of magnetic orders. A method with structure_from starts from that ground state, whose runs its time leaves out, and so does one with relaxed_again_from, which then relaxes the crystal by its own method. Runs on elements and free atoms, which many crystals share, are mostly left out too. Machines differ, so like runs' times can differ severalfold. K-points are counted before symmetry."], "measured": [{"quantity": "enthalpy of formation", "value": -2.5, "conditions": "at 298 K, taken here to be of the form with space group Fm-3m", "source": "quoted by Huang, arXiv:1507.06049, 2015"}, {"quantity": "cohesive energy", "value": 4.86, "conditions": "as an enthalpy, which we made from the first enthalpy of formation above and the elements' measured enthalpies of atomisation at 298 K", "source": "for the elements, Cox et al., CODATA Key Values for Thermodynamics, 1989", "remark": "Vibrations, and the free atoms' spin–orbit coupling, usually put such a value below the cohesive energy that is calculated without them, most of all with light or with heavy elements."}], "calculated": {"learned potentials": [{"method": "MACE-MPA-0 (a learned potential that was trained on PBE), at its own relaxed structure and not DFT's", "program": "UPET 0.3.1; MACE 0.3.16; ASE 3.30", "values": {"formation energy": -2.154}, "minus_measured": {"formation energy": 0.346}, "vCPU_hours": 0.29, "longest_run": "The learned potentials MACE-MPA-0, PET-MAD, PET-OMat and PET-OMATPES, relaxation in each (32 atoms): 1.9 min on 4 vCPUs (AMD EPYC)", "time_is_shared_with": ["PET-MAD", "PET-OMATPES", "PET-OMat"]}, {"method": "PET-MAD (a learned potential that was trained on r²SCAN), at its own relaxed structure and not DFT's", "program": "UPET 0.3.1; MACE 0.3.16; ASE 3.30", "values": {"formation energy": -2.459}, "minus_measured": {"formation energy": 0.041}, "vCPU_hours": 0.29, "longest_run": "The learned potentials MACE-MPA-0, PET-MAD, PET-OMat and PET-OMATPES, relaxation in each (32 atoms): 1.9 min on 4 vCPUs (AMD EPYC)", "time_is_shared_with": ["PET-OMATPES", "PET-OMat", "MACE-MPA-0"]}, {"method": "PET-OMat (a learned potential that was trained on PBE), at its own relaxed structure and not DFT's", "program": "UPET 0.3.1; MACE 0.3.16; ASE 3.30", "values": {"formation energy": -2.147}, "minus_measured": {"formation energy": 0.353}, "vCPU_hours": 0.29, "longest_run": "The learned potentials MACE-MPA-0, PET-MAD, PET-OMat and PET-OMATPES, relaxation in each (32 atoms): 1.9 min on 4 vCPUs (AMD EPYC)", "time_is_shared_with": ["PET-MAD", "PET-OMATPES", "MACE-MPA-0"]}, {"method": "PET-OMATPES (a learned potential that was trained on r²SCAN), at its own relaxed structure and not DFT's", "program": "UPET 0.3.1; MACE 0.3.16; ASE 3.30", "values": {"formation energy": -2.436}, "minus_measured": {"formation energy": 0.064}, "vCPU_hours": 0.29, "longest_run": "The learned potentials MACE-MPA-0, PET-MAD, PET-OMat and PET-OMATPES, relaxation in each (32 atoms): 1.9 min on 4 vCPUs (AMD EPYC)", "time_is_shared_with": ["PET-MAD", "PET-OMat", "MACE-MPA-0"]}], "the local density approximation": [{"method": "LDA", "program": "our DFT code", "notes": ["Its PAW files were made for PBE, and in tests two programs' LDA formation energies typically differed by 0.01 eV per atom, and by 0.02 in oxides."], "values": {"formation energy": -2.302}, "minus_measured": {"formation energy": 0.198}, "volume_above_measured_percent": -6.5, "vCPU_hours": 0.01, "longest_run": "Our DFT code, LDA relaxation (2 atoms, 6×6×6 k-mesh, 5 steps): 2 s on 4 vCPUs (AMD EPYC)"}], "GGAs": [{"method": "BLYP", "program": "our DFT code", "values": {"formation energy": -2.298}, "minus_measured": {"formation energy": 0.202}, "volume_above_measured_percent": 5.1, "vCPU_hours": 0.0067, "longest_run": "Our DFT code, BLYP relaxation (2 atoms, 6×6×6 k-mesh, 5 steps): 2 s on 4 vCPUs (Intel Xeon)"}, {"method": "PBE", "program": "VASP 6.6.1", "values": {"formation energy": -2.168}, "minus_measured": {"formation energy": 0.332}, "volume_above_measured_percent": 1.1}, {"method": "PBE", "program": "our DFT code", "values": {"formation energy": -2.171}, "minus_measured": {"formation energy": 0.329}, "volume_above_measured_percent": 1.2, "vCPU_hours": 0.0089, "longest_run": "Our DFT code, PBE relaxation (2 atoms, 6×6×6 k-mesh, 4 steps): 3 s on 4 vCPUs (Intel Xeon)"}, {"method": "PBEsol", "program": "our DFT code", "values": {"formation energy": -2.215}, "minus_measured": {"formation energy": 0.285}, "volume_above_measured_percent": -3.0, "vCPU_hours": 0.0067, "longest_run": "Our DFT code, PBEsol single point (2 atoms, 6×6×6 k-mesh, spin-polarised): 1 s on 4 vCPUs (Intel Xeon)"}, {"method": "PBEsol", "program": "VASP 6.6.1", "values": {"formation energy": -2.214}, "minus_measured": {"formation energy": 0.286}, "volume_above_measured_percent": -3.2}, {"method": "revPBE", "program": "our DFT code", "values": {"formation energy": -2.093}, "minus_measured": {"formation energy": 0.407}, "volume_above_measured_percent": 4.2, "vCPU_hours": 0.0078, "longest_run": "Our DFT code, revPBE relaxation (2 atoms, 6×6×6 k-mesh, 5 steps): 2 s on 4 vCPUs (AMD EPYC)"}, {"method": "RPBE", "program": "our DFT code", "values": {"formation energy": -2.078}, "minus_measured": {"formation energy": 0.422}, "volume_above_measured_percent": 5.2, "vCPU_hours": 0.0056, "longest_run": "Our DFT code, RPBE single point (2 atoms, 6×6×6 k-mesh, spin-polarised): 1 s on 4 vCPUs (AMD EPYC)"}], "GGAs with dispersion forces": [{"method": "BEEF-vdW", "program": "VASP 6.6.1", "values": {"formation energy": -2.251}, "minus_measured": {"formation energy": 0.249}, "volume_above_measured_percent": 2.7}, {"method": "optB86b-vdW", "program": "VASP 6.6.1", "values": {"formation energy": -2.321}, "minus_measured": {"formation energy": 0.179}, "volume_above_measured_percent": -1.8}, {"method": "optB88-vdW", "program": "VASP 6.6.1", "values": {"formation energy": -2.392}, "minus_measured": {"formation energy": 0.108}, "volume_above_measured_percent": -0.9}, {"method": "PBE+D3", "program": "our DFT code", "values": {"formation energy": -2.294}, "minus_measured": {"formation energy": 0.206}, "volume_above_measured_percent": -2.9, "vCPU_hours": 0.013, "longest_run": "Our DFT code, PBE+D3 relaxation (2 atoms, 6×6×6 k-mesh, 5 steps): 4 s on 4 vCPUs (Intel Xeon)"}, {"method": "rev-vdW-DF2", "program": "VASP 6.6.1", "values": {"formation energy": -2.311}, "minus_measured": {"formation energy": 0.189}, "volume_above_measured_percent": -1.6}, {"method": "revPBE+D3", "program": "our DFT code", "values": {"formation energy": -2.342}, "minus_measured": {"formation energy": 0.158}, "volume_above_measured_percent": -3.9, "vCPU_hours": 0.013, "longest_run": "Our DFT code, revPBE+D3 single point (2 atoms, 6×6×6 k-mesh, spin-polarised): 4 s on 4 vCPUs (Intel Xeon)"}, {"method": "rVV10", "program": "VASP 6.6.1", "values": {"formation energy": -2.302}, "minus_measured": {"formation energy": 0.198}, "volume_above_measured_percent": 0.4}, {"method": "vdW-DF-cx", "program": "VASP 6.6.1", "values": {"formation energy": -2.298}, "minus_measured": {"formation energy": 0.202}, "volume_above_measured_percent": -2.4}, {"method": "vdW-DF2", "program": "VASP 6.6.1", "values": {"formation energy": -2.429}, "minus_measured": {"formation energy": 0.071}, "volume_above_measured_percent": 4.6}, {"method": "vdW-DF3-opt2", "program": "VASP 6.6.1", "values": {"formation energy": -2.318}, "minus_measured": {"formation energy": 0.182}, "volume_above_measured_percent": -2.3}, {"method": "BEEF-vdW, with its ensemble's spread", "program": "VASP 6.6.1", "relaxed_again_from": "r²SCAN", "uncertainty_of_the_calculation": {"formation energy": 0.24}, "values": {"formation energy": -2.251}, "minus_measured": {"formation energy": 0.249}}], "meta-GGAs": [{"method": "LAK", "program": "VASP 6.6.1", "values": {"formation energy": -2.448}, "minus_measured": {"formation energy": 0.052}, "volume_above_measured_percent": 1.5}, {"method": "MS2", "program": "VASP 6.6.1", "values": {"formation energy": -2.34}, "minus_measured": {"formation energy": 0.16}, "volume_above_measured_percent": -0.1}, {"method": "OFR2", "program": "VASP 6.6.1", "notes": ["In our tests this functional took one or more elements, which it isn't run on, to energies that seem too low by over 0.1 eV per atom. A compound could do the same."], "values": {"formation energy": -2.286}, "minus_measured": {"formation energy": 0.214}, "volume_above_measured_percent": -2.7}, {"method": "revTPSS", "program": "VASP 6.6.1", "notes": ["In our tests this functional took one or more elements, which it isn't run on, to energies that seem too low by over 0.1 eV per atom. A compound could do the same."], "values": {"formation energy": -2.281}, "minus_measured": {"formation energy": 0.219}, "volume_above_measured_percent": 0.3}, {"method": "r²SCAN", "program": "our DFT code", "values": {"formation energy": -2.461, "cohesive energy": 4.98}, "minus_measured": {"formation energy": 0.039, "cohesive energy": 0.12}, "volume_above_measured_percent": 0.3, "vCPU_hours": 0.0089, "longest_run": "Our DFT code, r²SCAN single point (2 atoms, 6×6×6 k-mesh, spin-polarised): 2 s on 4 vCPUs (Intel Xeon 6975P-C)"}, {"method": "r²SCAN", "program": "VASP 6.6.1", "values": {"formation energy": -2.465, "cohesive energy": 4.98}, "minus_measured": {"formation energy": 0.035, "cohesive energy": 0.12}, "volume_above_measured_percent": 0.2}, {"method": "r²SCAN", "program": "ABINIT 10.8.3", "values": {"formation energy": -2.47}, "minus_measured": {"formation energy": 0.03}, "volume_above_measured_percent": 0.3}, {"method": "r²SCAN+D3", "program": "our DFT code", "values": {"formation energy": -2.514}, "minus_measured": {"formation energy": -0.014}, "volume_above_measured_percent": -1.5, "vCPU_hours": 0.011, "longest_run": "Our DFT code, r²SCAN+D3 relaxation (2 atoms, 6×6×6 k-mesh, 5 steps): 3 s on 4 vCPUs (AMD EPYC)"}, {"method": "r²SCAN+D4", "program": "our DFT code", "values": {"formation energy": -2.468}, "minus_measured": {"formation energy": 0.032}, "volume_above_measured_percent": -0.6, "vCPU_hours": 0.012, "longest_run": "Our DFT code, r²SCAN+D4 relaxation (2 atoms, 6×6×6 k-mesh, 4 steps): 6 s on 4 vCPUs (Intel Xeon)"}, {"method": "r²SCAN+rVV10", "program": "our DFT code", "values": {"formation energy": -2.485, "cohesive energy": 5.13}, "minus_measured": {"formation energy": 0.015, "cohesive energy": 0.27}, "volume_above_measured_percent": -0.8, "vCPU_hours": 0.02, "longest_run": "Our DFT code, r²SCAN+rVV10 single point (2 atoms, 6×6×6 k-mesh, spin-polarised): 6 s on 4 vCPUs (AMD EPYC)"}, {"method": "r²SCAN-L", "program": "VASP 6.6.1", "notes": ["In our tests this functional took one or more elements, which it isn't run on, to energies that seem too low by over 0.1 eV per atom. A compound could do the same."], "values": {"formation energy": -2.386}, "minus_measured": {"formation energy": 0.114}, "volume_above_measured_percent": -1.3}, {"method": "SCAN", "program": "VASP 6.6.1", "values": {"formation energy": -2.466}, "minus_measured": {"formation energy": 0.034}, "volume_above_measured_percent": -0.4}], "hybrid functionals": [{"method": "B3LYP", "program": "our DFT code", "values": {"formation energy": -2.465}, "minus_measured": {"formation energy": 0.035}, "volume_above_measured_percent": 3.5, "vCPU_hours": 0.064, "longest_run": "Our DFT code, B3LYP relaxation (2 atoms, 5×5×5 k-mesh, 4 steps): 9 s on 16 vCPUs (Intel Xeon)"}, {"method": "HSE06", "program": "our DFT code", "values": {"formation energy": -2.327}, "minus_measured": {"formation energy": 0.173}, "volume_above_measured_percent": 0.6, "vCPU_hours": 0.051, "longest_run": "Our DFT code, HSE06 relaxation (2 atoms, 5×5×5 k-mesh, 3 steps): 6 s on 16 vCPUs (AMD EPYC)"}, {"method": "HSE06", "program": "VASP 6.6.1", "values": {"formation energy": -2.32}, "minus_measured": {"formation energy": 0.18}, "volume_above_measured_percent": 0.3}, {"method": "HSE06+D3", "program": "our DFT code", "values": {"formation energy": -2.487}, "minus_measured": {"formation energy": 0.013}, "volume_above_measured_percent": -4.3, "vCPU_hours": 0.1, "longest_run": "Our DFT code, HSE06+D3 relaxation (2 atoms, 5×5×5 k-mesh, 4 steps): 8 s on 16 vCPUs (AMD EPYC)"}, {"method": "HSEsol", "program": "our DFT code", "values": {"formation energy": -2.374}, "minus_measured": {"formation energy": 0.126}, "volume_above_measured_percent": -2.3, "vCPU_hours": 0.16, "longest_run": "Our DFT code, HSEsol relaxation (2 atoms, 5×5×5 k-mesh, 4 steps): 26 s on 16 vCPUs (AMD EPYC)"}, {"method": "PBE0", "program": "our DFT code", "values": {"formation energy": -2.351}, "minus_measured": {"formation energy": 0.149}, "volume_above_measured_percent": 0.3, "vCPU_hours": 0.081, "longest_run": "Our DFT code, PBE0 relaxation (2 atoms, 5×5×5 k-mesh, 2 steps): 11 s on 16 vCPUs (Intel Xeon)"}, {"method": "r²SCAN0", "program": "our DFT code", "values": {"formation energy": -2.531}, "minus_measured": {"formation energy": -0.031}, "volume_above_measured_percent": 0.3, "vCPU_hours": 0.046, "longest_run": "Our DFT code, r²SCAN0 relaxation (2 atoms, 5×5×5 k-mesh, 2 steps): 4 s on 16 vCPUs (AMD EPYC)"}, {"method": "r²SCANh", "program": "our DFT code", "values": {"formation energy": -2.492}, "minus_measured": {"formation energy": 0.008}, "volume_above_measured_percent": 0.3, "vCPU_hours": 0.041, "longest_run": "Our DFT code, r²SCANh relaxation (2 atoms, 5×5×5 k-mesh, 2 steps): 4 s on 16 vCPUs (AMD EPYC)"}], "the RPA": [{"method": "RPA", "program": "VASP 6.6.1", "structure_from": "r²SCAN", "uncertainty_of_the_calculation": {"formation energy": 0.03, "cohesive energy": 0.05}, "notes": ["The RPA's orbitals, r²SCAN's and not PBEsol's, were chosen here partly because they matched measured energies and volumes slightly better, in tests that may have included this crystal."], "values": {"formation energy": -2.46, "cohesive energy": 4.6}, "minus_measured": {"formation energy": 0.04, "cohesive energy": -0.26}}], "quantum Monte Carlo and coupled clusters": [{"method": "AFQMC", "program": "Our DFT code; VASP 6.6.1", "structure_from": "r²SCAN", "uncertainty_of_the_calculation": {"cohesive energy": 0.06}, "notes": ["Our DFT code calculated the energy by auxiliary-field quantum Monte Carlo (AFQMC) for the structure that r²SCAN relaxed, in a supercell of 8 atoms at one k-point, with a basis made from PBEsol's orbitals. VASP carried it to the infinite crystal by the random-phase approximation (RPA) on Hartree–Fock orbitals."], "values": {"cohesive energy": 4.91}, "minus_measured": {"cohesive energy": 0.05}}, {"method": "diffusion Monte Carlo", "program": "QMCPACK 4.4.0; Quantum ESPRESSO 7.5", "structure_from": "r²SCAN", "uncertainty_of_the_calculation": {"cohesive energy": 0.08}, "values": {"cohesive energy": 4.8}, "minus_measured": {"cohesive energy": -0.06}}]}, "without_a_value": [{"methods": ["AM05 in VASP"], "why": "It ran, and gave no value of this that we count. Its report says: Elemental S couldn't be calculated in AM05, so there is no formation energy."}]}